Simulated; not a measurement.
{"formula": "As2Te3", "space_group": "C2/m", "property": "sound and Debye temperature", "units": {"Debye temperature": "K"}, "notes": ["The starting structure is a measured one from the Crystallography Open Database, with 10 atoms in the primitive cell.", "A method without structure_from relaxed the crystal itself. Its time sums all of its runs on this crystal, with any search of magnetic orders. A method with structure_from starts from that ground state, whose runs its time leaves out, and so does one with relaxed_again_from, which then relaxes the crystal by its own method. Runs on elements and free atoms, which many crystals share, are mostly left out too. Machines differ, so like runs' times can differ severalfold. K-points are counted before symmetry."], "measured": [{"quantity": "Debye temperature", "value": 179, "conditions": "from the low-temperature heat capacity, on a polycrystal", "source": "Vaney et al., Journal of Materials Chemistry C, 2016"}], "calculated": {"hybrid functionals": [{"method": "HSE06+D3, from the polycrystal's moduli", "program": "dft", "structure_from": "HSE06+D3", "calculation": "small strains in HSE06", "notes": ["The DFT code strained the relaxed crystal in HSE06+D3. Its stresses are corrected for a coarse k-mesh by runs of r²SCAN+rVV10.", "Those differ slightly, which adds to the error of any difference between the runs, and can by itself fail a check."], "values": {"Debye temperature": 235}, "minus_measured": {"Debye temperature": 56}, "vCPU_hours": 19, "longest_run": "r²SCAN+rVV10 relaxation in a fixed cell for the elastic constants (10 atoms, 1,350 k-points, 7 steps): 12 min on 16 vCPUs (Intel Xeon)"}, {"method": "HSEsol, from the polycrystal's moduli", "program": "dft", "structure_from": "HSEsol", "calculation": "small strains in a hybrid", "notes": ["The DFT code strained the relaxed crystal in HSEsol. Its stresses are corrected for a coarse k-mesh by runs of r²SCAN."], "values": {"Debye temperature": 195}, "minus_measured": {"Debye temperature": 16}, "vCPU_hours": 18, "longest_run": "HSEsol relaxation in a fixed cell for the elastic constants (10 atoms, 36 k-points, 6 steps): 14 min on 16 vCPUs (Intel Xeon)"}, {"method": "PBE0, from the polycrystal's moduli", "program": "dft", "structure_from": "PBE0", "calculation": "small strains in a hybrid", "notes": ["The DFT code strained the relaxed crystal in PBE0. Its stresses are corrected for a coarse k-mesh by runs of r²SCAN."], "values": {"Debye temperature": 154}, "minus_measured": {"Debye temperature": -25}, "vCPU_hours": 6.1, "longest_run": "PBE0 relaxation in a fixed cell for the elastic constants (10 atoms, 36 k-points, 6 steps): 3.3 min on 16 vCPUs (AMD EPYC)"}, {"method": "r²SCAN0, from the polycrystal's moduli", "program": "dft", "structure_from": "r²SCAN0", "calculation": "small strains in a hybrid", "notes": ["The DFT code strained the relaxed crystal in r²SCAN0. Its stresses are corrected for a coarse k-mesh by runs of r²SCAN.", "Those differ slightly, which adds to the error of any difference between the runs, and can by itself fail a check."], "values": {"Debye temperature": 154}, "minus_measured": {"Debye temperature": -25}, "vCPU_hours": 24, "longest_run": "r²SCAN relaxation in a fixed cell for the elastic constants (10 atoms, 1,350 k-points, 8 steps): 14 min on 16 vCPUs (AMD EPYC)"}, {"method": "r²SCANh, from the polycrystal's moduli", "program": "dft", "structure_from": "r²SCANh", "calculation": "small strains in a hybrid", "notes": ["The DFT code strained the relaxed crystal in r²SCANh. Its stresses are corrected for a coarse k-mesh by runs of r²SCAN."], "values": {"Debye temperature": 156}, "minus_measured": {"Debye temperature": -23}, "vCPU_hours": 3.7, "longest_run": "r²SCANh relaxation in a fixed cell for the elastic constants (10 atoms, 36 k-points, 6 steps): 79 s on 16 vCPUs (AMD EPYC)"}]}, "without_a_value": [{"methods": ["small strains in a hybrid, on B3LYP"], "why": "It ran, and gave no value of this that we count. Its report says: The crystal is mechanically unstable, and has no moduli: a strain in the proportions ε₄ = −0.6, ε₆ = 1 lowers its energy. That strain's stiffness is so near zero that a small error could reverse this."}]}